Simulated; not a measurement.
{"formula": "V", "space_group": "Im-3m", "property": "stiffness", "units": {"bulk modulus": "GPa", "isotropic shear modulus": "GPa", "elastic constant C₁₁": "GPa", "elastic constant C₁₂": "GPa", "elastic constant C₄₄": "GPa", "hardness": "GPa"}, "notes": ["Crystals usually soften as they warm, so a modulus that is measured at room temperature tends to lie below the true one at 0 K.", "A hardness depends on the load, and on the sample's defects and grain size.", "The starting structure is a measured one from the Crystallography Open Database, with 1 atom in the primitive cell.", "Each ground state has the lowest of a few collinear magnetic orders, which needn't be the real crystal's.", "A method without structure_from relaxed the crystal itself. Its time sums all of its runs on this crystal, with any search of magnetic orders. A method with structure_from starts from that ground state, whose runs its time leaves out, and so does one with relaxed_again_from, which then relaxes the crystal by its own method. Runs on elements and free atoms, which many crystals share, are mostly left out too. Machines differ, so like runs' times can differ severalfold. K-points are counted before symmetry."], "measured": [{"quantity": "bulk modulus", "value": 158.9, "conditions": "by x-ray diffraction under pressure, on a single crystal", "source": "quoted by Gulick et al., Metals, 2025"}, {"quantity": "isotropic shear modulus", "value": 47.9, "conditions": "by shock compression", "source": "quoted by Gulick et al., Metals, 2025"}, {"quantity": "isotropic Poisson's ratio", "value": 0.364, "conditions": "from ultrasonic speeds of sound, on a polycrystal", "source": "Chhabildas and Hills, Sandia Report SAND85-0322C, 1985"}, {"quantity": "elastic constant C₁₁", "value": 228, "conditions": "at room temperature, on a single crystal", "source": "quoted by Yousefpour and Bhattacharya, arXiv:2612.09144, 2026"}, {"quantity": "elastic constant C₁₂", "value": 119, "conditions": "at room temperature, on a single crystal", "source": "quoted by Yousefpour and Bhattacharya, arXiv:2612.09144, 2026"}, {"quantity": "elastic constant C₄₄", "value": 42.6, "conditions": "at room temperature, on a single crystal", "source": "quoted by Yousefpour and Bhattacharya, arXiv:2612.09144, 2026"}, {"quantity": "hardness", "value": 0.618, "conditions": "a Vickers hardness", "source": "quoted by Temesi et al., Materials, 2024"}], "calculated": {"learned potentials": [{"method": "PET-MAD, Reuss's bound at 300 K, on a structure that the potential relaxed and DFT didn't", "program": "the learned potential PET-MAD", "relaxed_again_from": "r²SCAN", "calculation": "quasi-harmonic phonons in a learned potential", "values": {"bulk modulus": 126}, "details": {"bulk modulus": "and 125.4 at 0 K without vibrations"}, "minus_measured": {"bulk modulus": -33}, "vCPU_hours": 0.05, "longest_run": "The learned potential PET-MAD, relaxation, and quasi-harmonic phonons in supercells (1-atom unit cell): 32 s on 4 vCPUs (AMD EPYC)"}, {"method": "PET-OMAD, Reuss's bound at 300 K, on a structure that the potential relaxed and DFT didn't", "program": "the learned potential PET-OMAD", "relaxed_again_from": "r²SCAN", "calculation": "quasi-harmonic phonons in a learned potential", "values": {"bulk modulus": 159}, "details": {"bulk modulus": "and 162.5 at 0 K without vibrations"}, "minus_measured": {"bulk modulus": 0}, "vCPU_hours": 0.039, "longest_run": "The learned potential PET-OMAD, relaxation, and quasi-harmonic phonons in supercells (1-atom unit cell): 25 s on 4 vCPUs (AMD EPYC)"}, {"method": "PET-OMat, Reuss's bound at 300 K, on a structure that the potential relaxed and DFT didn't", "program": "the learned potential PET-OMat", "relaxed_again_from": "r²SCAN", "calculation": "quasi-harmonic phonons in a learned potential", "values": {"bulk modulus": 163}, "details": {"bulk modulus": "and 168.2 at 0 K without vibrations"}, "minus_measured": {"bulk modulus": 4}, "vCPU_hours": 0.039, "longest_run": "The learned potential PET-OMat, relaxation, and quasi-harmonic phonons in supercells (1-atom unit cell): 25 s on 4 vCPUs (AMD EPYC)"}], "the local density approximation": [{"method": "LDA", "program": "our DFT code", "structure_from": "LDA", "calculation": "small strains", "values": {"bulk modulus": 211, "isotropic shear modulus": 27.7, "isotropic Poisson's ratio": 0.437, "elastic constant C₁₁": 315, "elastic constant C₁₂": 158, "elastic constant C₄₄": 11.4}, "minus_measured": {"bulk modulus": 52, "isotropic shear modulus": -20.2, "isotropic Poisson's ratio": 0.073, "elastic constant C₁₁": 87, "elastic constant C₁₂": 39, "elastic constant C₄₄": -31.2}, "vCPU_hours": 0.014, "longest_run": "Our DFT code, LDA relaxation in a fixed cell for the elastic constants (1 atom, 32×32×32 k-mesh, 1 step): 7 s on 4 vCPUs (AMD EPYC)"}], "GGAs": [{"method": "AM05", "program": "VASP 6.6.1", "structure_from": "AM05", "calculation": "small strains", "values": {"bulk modulus": 197, "isotropic shear modulus": 37.3, "isotropic Poisson's ratio": 0.411, "elastic constant C₁₁": 293, "elastic constant C₁₂": 148, "elastic constant C₄₄": 23.1}, "minus_measured": {"bulk modulus": 38, "isotropic shear modulus": -10.6, "isotropic Poisson's ratio": 0.047, "elastic constant C₁₁": 65, "elastic constant C₁₂": 29, "elastic constant C₄₄": -19.5}}, {"method": "BLYP", "program": "our DFT code", "structure_from": "BLYP", "calculation": "small strains", "values": {"bulk modulus": 170, "isotropic shear modulus": 14.2, "isotropic Poisson's ratio": 0.459, "elastic constant C₁₁": 244, "elastic constant C₁₂": 133, "elastic constant C₄₄": 2.9}, "minus_measured": {"bulk modulus": 11, "isotropic shear modulus": -33.7, "isotropic Poisson's ratio": 0.095, "elastic constant C₁₁": 16, "elastic constant C₁₂": 14, "elastic constant C₄₄": -39.7}, "vCPU_hours": 0.014, "longest_run": "Our DFT code, BLYP relaxation in a fixed cell for the elastic constants (1 atom, 31×31×31 k-mesh, 1 step): 7 s on 4 vCPUs (AMD EPYC)"}, {"method": "PBE", "program": "our DFT code", "structure_from": "PBE", "calculation": "small strains", "values": {"bulk modulus": 184, "isotropic shear modulus": 35.5, "isotropic Poisson's ratio": 0.409, "elastic constant C₁₁": 269, "elastic constant C₁₂": 141, "elastic constant C₄₄": 23.3}, "minus_measured": {"bulk modulus": 25, "isotropic shear modulus": -12.4, "isotropic Poisson's ratio": 0.045, "elastic constant C₁₁": 41, "elastic constant C₁₂": 22, "elastic constant C₄₄": -19.3}, "vCPU_hours": 0.019, "longest_run": "Our DFT code, PBE relaxation in a fixed cell for the elastic constants (1 atom, 31×31×31 k-mesh, 1 step): 11 s on 4 vCPUs (AMD EPYC)"}, {"method": "PBEsol", "program": "our DFT code", "structure_from": "PBEsol", "calculation": "small strains", "values": {"bulk modulus": 198, "isotropic shear modulus": 36.0, "isotropic Poisson's ratio": 0.414, "elastic constant C₁₁": 294, "elastic constant C₁₂": 150, "elastic constant C₄₄": 21.8}, "minus_measured": {"bulk modulus": 39, "isotropic shear modulus": -11.9, "isotropic Poisson's ratio": 0.05, "elastic constant C₁₁": 66, "elastic constant C₁₂": 31, "elastic constant C₄₄": -20.8}, "vCPU_hours": 0.022, "longest_run": "Our DFT code, PBEsol relaxation in a fixed cell for the elastic constants (1 atom, 32×32×32 k-mesh, 1 step): 13 s on 4 vCPUs (AMD EPYC)"}, {"method": "PBEsol, Reuss's bound at 300 K, on the crystal relaxed again in that", "program": "Our DFT code; the learned potential PET-OMAD; the learned potential PET-MAD; the learned potential PET-OMat", "relaxed_again_from": "r²SCAN", "calculation": "quasi-harmonic phonons", "notes": ["Learned potentials only chose its wavevectors and screened its stability."], "values": {"bulk modulus": 191}, "details": {"bulk modulus": "and 195.9 at 0 K without vibrations"}, "minus_measured": {"bulk modulus": 32}, "vCPU_hours": 0.36, "longest_run": "Our DFT code, PBEsol single point (6 atoms, 392 k-points, 529 eV cutoff): 20 s on 4 vCPUs (Intel Xeon)"}, {"method": "revPBE", "program": "our DFT code", "structure_from": "revPBE", "calculation": "small strains", "values": {"bulk modulus": 176, "isotropic shear modulus": 36.0, "isotropic Poisson's ratio": 0.404, "elastic constant C₁₁": 257, "elastic constant C₁₂": 136, "elastic constant C₄₄": 25.0}, "minus_measured": {"bulk modulus": 17, "isotropic shear modulus": -11.9, "isotropic Poisson's ratio": 0.04, "elastic constant C₁₁": 29, "elastic constant C₁₂": 17, "elastic constant C₄₄": -17.6}, "vCPU_hours": 0.014, "longest_run": "Our DFT code, revPBE relaxation in a fixed cell for the elastic constants (1 atom, 31×31×31 k-mesh, 1 step): 7 s on 4 vCPUs (AMD EPYC)"}, {"method": "RPBE", "program": "our DFT code", "structure_from": "RPBE", "calculation": "small strains", "values": {"bulk modulus": 173, "isotropic shear modulus": 36.1, "isotropic Poisson's ratio": 0.403, "elastic constant C₁₁": 253, "elastic constant C₁₂": 134, "elastic constant C₄₄": 25.5}, "minus_measured": {"bulk modulus": 14, "isotropic shear modulus": -11.8, "isotropic Poisson's ratio": 0.039, "elastic constant C₁₁": 25, "elastic constant C₁₂": 15, "elastic constant C₄₄": -17.1}, "vCPU_hours": 0.028, "longest_run": "Our DFT code, RPBE relaxation in a fixed cell for the elastic constants (1 atom, 31×31×31 k-mesh, 1 step): 13 s on 4 vCPUs (AMD EPYC)"}], "GGAs with dispersion forces": [{"method": "BEEF-vdW", "program": "VASP 6.6.1", "structure_from": "BEEF-vdW", "calculation": "small strains", "values": {"bulk modulus": 183, "isotropic shear modulus": 33.4, "isotropic Poisson's ratio": 0.414, "elastic constant C₁₁": 264, "elastic constant C₁₂": 142, "elastic constant C₄₄": 21.7}, "minus_measured": {"bulk modulus": 24, "isotropic shear modulus": -14.5, "isotropic Poisson's ratio": 0.05, "elastic constant C₁₁": 36, "elastic constant C₁₂": 23, "elastic constant C₄₄": -20.9}}, {"method": "optB86b-vdW", "program": "VASP 6.6.1", "structure_from": "optB86b-vdW", "calculation": "small strains", "values": {"bulk modulus": 191, "isotropic shear modulus": 28.5, "isotropic Poisson's ratio": 0.429, "elastic constant C₁₁": 276, "elastic constant C₁₂": 148, "elastic constant C₄₄": 15.4}, "minus_measured": {"bulk modulus": 32, "isotropic shear modulus": -19.4, "isotropic Poisson's ratio": 0.065, "elastic constant C₁₁": 48, "elastic constant C₁₂": 29, "elastic constant C₄₄": -27.2}}, {"method": "optB88-vdW", "program": "VASP 6.6.1", "structure_from": "optB88-vdW", "calculation": "small strains", "values": {"bulk modulus": 186, "isotropic shear modulus": 21.7, "isotropic Poisson's ratio": 0.444, "elastic constant C₁₁": 270, "elastic constant C₁₂": 144, "elastic constant C₄₄": 8.5}, "minus_measured": {"bulk modulus": 27, "isotropic shear modulus": -26.2, "isotropic Poisson's ratio": 0.08, "elastic constant C₁₁": 42, "elastic constant C₁₂": 25, "elastic constant C₄₄": -34.1}}, {"method": "PBE+D3", "program": "our DFT code", "structure_from": "PBE+D3", "calculation": "small strains", "values": {"bulk modulus": 199, "isotropic shear modulus": 38.5, "isotropic Poisson's ratio": 0.409, "elastic constant C₁₁": 297, "elastic constant C₁₂": 151, "elastic constant C₄₄": 24.4}, "minus_measured": {"bulk modulus": 40, "isotropic shear modulus": -9.4, "isotropic Poisson's ratio": 0.045, "elastic constant C₁₁": 69, "elastic constant C₁₂": 32, "elastic constant C₄₄": -18.2}, "vCPU_hours": 0.014, "longest_run": "Our DFT code, PBE+D3 relaxation in a fixed cell for the elastic constants (1 atom, 32×32×32 k-mesh, 1 step): 7 s on 4 vCPUs (AMD EPYC)"}, {"method": "rev-vdW-DF2", "program": "VASP 6.6.1", "structure_from": "rev-vdW-DF2", "calculation": "small strains", "values": {"bulk modulus": 190, "isotropic shear modulus": 27.6, "isotropic Poisson's ratio": 0.431, "elastic constant C₁₁": 274, "elastic constant C₁₂": 147, "elastic constant C₄₄": 14.5}, "minus_measured": {"bulk modulus": 31, "isotropic shear modulus": -20.3, "isotropic Poisson's ratio": 0.067, "elastic constant C₁₁": 46, "elastic constant C₁₂": 28, "elastic constant C₄₄": -28.1}}, {"method": "revPBE+D3", "program": "our DFT code", "structure_from": "revPBE+D3", "calculation": "small strains", "values": {"bulk modulus": 207, "isotropic shear modulus": 42.4, "isotropic Poisson's ratio": 0.404, "elastic constant C₁₁": 311, "elastic constant C₁₂": 154, "elastic constant C₄₄": 27.4}, "minus_measured": {"bulk modulus": 48, "isotropic shear modulus": -5.5, "isotropic Poisson's ratio": 0.04, "elastic constant C₁₁": 83, "elastic constant C₁₂": 35, "elastic constant C₄₄": -15.2}, "vCPU_hours": 0.014, "longest_run": "Our DFT code, revPBE+D3 relaxation in a fixed cell for the elastic constants (1 atom, 32×32×32 k-mesh, 1 step): 7 s on 4 vCPUs (AMD EPYC)"}, {"method": "rVV10", "program": "VASP 6.6.1", "structure_from": "rVV10", "calculation": "small strains", "values": {"bulk modulus": 185, "isotropic shear modulus": 38.7, "isotropic Poisson's ratio": 0.402, "elastic constant C₁₁": 265, "elastic constant C₁₂": 144, "elastic constant C₄₄": 28.4}, "minus_measured": {"bulk modulus": 26, "isotropic shear modulus": -9.2, "isotropic Poisson's ratio": 0.038, "elastic constant C₁₁": 37, "elastic constant C₁₂": 25, "elastic constant C₄₄": -14.2}}, {"method": "vdW-DF-cx", "program": "VASP 6.6.1", "structure_from": "vdW-DF-cx", "calculation": "small strains", "values": {"bulk modulus": 194, "isotropic shear modulus": 31.3, "isotropic Poisson's ratio": 0.423, "elastic constant C₁₁": 284, "elastic constant C₁₂": 149, "elastic constant C₄₄": 17.6}, "minus_measured": {"bulk modulus": 35, "isotropic shear modulus": -16.6, "isotropic Poisson's ratio": 0.059, "elastic constant C₁₁": 56, "elastic constant C₁₂": 30, "elastic constant C₄₄": -25.0}}, {"method": "vdW-DF2", "program": "VASP 6.6.1", "structure_from": "vdW-DF2", "calculation": "small strains", "values": {"bulk modulus": 168, "isotropic shear modulus": 21.3, "isotropic Poisson's ratio": 0.439, "elastic constant C₁₁": 235, "elastic constant C₁₂": 134, "elastic constant C₄₄": 10.8}, "minus_measured": {"bulk modulus": 9, "isotropic shear modulus": -26.6, "isotropic Poisson's ratio": 0.075, "elastic constant C₁₁": 7, "elastic constant C₁₂": 15, "elastic constant C₄₄": -31.8}}, {"method": "vdW-DF3-opt2", "program": "VASP 6.6.1", "structure_from": "vdW-DF3-opt2", "calculation": "small strains", "values": {"bulk modulus": 191, "isotropic shear modulus": 28.8, "isotropic Poisson's ratio": 0.428, "elastic constant C₁₁": 281, "elastic constant C₁₂": 146, "elastic constant C₄₄": 14.9}, "minus_measured": {"bulk modulus": 32, "isotropic shear modulus": -19.1, "isotropic Poisson's ratio": 0.064, "elastic constant C₁₁": 53, "elastic constant C₁₂": 27, "elastic constant C₄₄": -27.7}}], "meta-GGAs": [{"method": "LAK", "program": "VASP 6.6.1", "structure_from": "LAK", "calculation": "small strains", "magnetic_order_of_its_ground_state": "antiferromagnetic", "values": {"bulk modulus": 134, "isotropic shear modulus": 61.0, "isotropic Poisson's ratio": 0.303, "elastic constant C₁₁": 215, "elastic constant C₁₂": 94.5, "elastic constant C₄₄": 61.7}, "minus_measured": {"bulk modulus": -25, "isotropic shear modulus": 13.1, "isotropic Poisson's ratio": -0.061, "elastic constant C₁₁": -13, "elastic constant C₁₂": -24.5, "elastic constant C₄₄": 19.1}}, {"method": "MS2", "program": "VASP 6.6.1", "structure_from": "MS2", "calculation": "small strains", "values": {"bulk modulus": 196, "isotropic shear modulus": 14.4, "isotropic Poisson's ratio": 0.464, "elastic constant C₁₁": 270, "elastic constant C₁₂": 159, "elastic constant C₄₄": 3.0}, "minus_measured": {"bulk modulus": 37, "isotropic shear modulus": -33.5, "isotropic Poisson's ratio": 0.1, "elastic constant C₁₁": 42, "elastic constant C₁₂": 40, "elastic constant C₄₄": -39.6}}, {"method": "OFR2", "program": "VASP 6.6.1", "structure_from": "OFR2", "calculation": "small strains", "values": {"bulk modulus": 197, "isotropic shear modulus": 31.4, "isotropic Poisson's ratio": 0.424, "elastic constant C₁₁": 279, "elastic constant C₁₂": 157, "elastic constant C₄₄": 19.5}, "minus_measured": {"bulk modulus": 38, "isotropic shear modulus": -16.5, "isotropic Poisson's ratio": 0.06, "elastic constant C₁₁": 51, "elastic constant C₁₂": 38, "elastic constant C₄₄": -23.1}}, {"method": "revTPSS", "program": "VASP 6.6.1", "structure_from": "revTPSS", "calculation": "small strains", "values": {"bulk modulus": 198, "isotropic shear modulus": 35.2, "isotropic Poisson's ratio": 0.416, "elastic constant C₁₁": 284, "elastic constant C₁₂": 155, "elastic constant C₄₄": 22.9}, "minus_measured": {"bulk modulus": 39, "isotropic shear modulus": -12.7, "isotropic Poisson's ratio": 0.052, "elastic constant C₁₁": 56, "elastic constant C₁₂": 36, "elastic constant C₄₄": -19.7}}, {"method": "r²SCAN", "program": "our DFT code", "structure_from": "r²SCAN", "calculation": "small strains", "values": {"bulk modulus": 194, "isotropic shear modulus": 29.3, "isotropic Poisson's ratio": 0.428, "elastic constant C₁₁": 280, "elastic constant C₁₂": 152, "elastic constant C₄₄": 16.3}, "minus_measured": {"bulk modulus": 35, "isotropic shear modulus": -18.6, "isotropic Poisson's ratio": 0.064, "elastic constant C₁₁": 52, "elastic constant C₁₂": 33, "elastic constant C₄₄": -26.3}, "vCPU_hours": 0.071, "longest_run": "Our DFT code, r²SCAN relaxation in a fixed cell for the elastic constants (1 atom, 31×31×31 k-mesh, 1 step): 8 s on 16 vCPUs (Intel Xeon)"}, {"method": "r²SCAN", "program": "VASP 6.6.1", "structure_from": "r²SCAN", "calculation": "small strains", "values": {"bulk modulus": 193, "isotropic shear modulus": 27.8, "isotropic Poisson's ratio": 0.431, "elastic constant C₁₁": 274, "elastic constant C₁₂": 152, "elastic constant C₄₄": 15.5}, "minus_measured": {"bulk modulus": 34, "isotropic shear modulus": -20.1, "isotropic Poisson's ratio": 0.067, "elastic constant C₁₁": 46, "elastic constant C₁₂": 33, "elastic constant C₄₄": -27.1}}, {"method": "r²SCAN+D3", "program": "our DFT code", "structure_from": "r²SCAN+D3", "calculation": "small strains", "values": {"bulk modulus": 201, "isotropic shear modulus": 30.3, "isotropic Poisson's ratio": 0.428, "elastic constant C₁₁": 292, "elastic constant C₁₂": 156, "elastic constant C₄₄": 16.4}, "minus_measured": {"bulk modulus": 42, "isotropic shear modulus": -17.6, "isotropic Poisson's ratio": 0.064, "elastic constant C₁₁": 64, "elastic constant C₁₂": 37, "elastic constant C₄₄": -26.2}, "vCPU_hours": 0.071, "longest_run": "Our DFT code, r²SCAN+D3 relaxation in a fixed cell for the elastic constants (1 atom, 32×32×32 k-mesh, 1 step): 10 s on 16 vCPUs (Intel Xeon)"}, {"method": "r²SCAN+D4", "program": "our DFT code", "structure_from": "r²SCAN+D4", "calculation": "small strains", "values": {"bulk modulus": 197, "isotropic shear modulus": 29.6, "isotropic Poisson's ratio": 0.428, "elastic constant C₁₁": 284, "elastic constant C₁₂": 153, "elastic constant C₄₄": 16.3}, "minus_measured": {"bulk modulus": 38, "isotropic shear modulus": -18.3, "isotropic Poisson's ratio": 0.064, "elastic constant C₁₁": 56, "elastic constant C₁₂": 34, "elastic constant C₄₄": -26.3}, "vCPU_hours": 0.059, "longest_run": "Our DFT code, r²SCAN+D4 relaxation in a fixed cell for the elastic constants (1 atom, 32×32×32 k-mesh, 1 step): 6 s on 16 vCPUs (AMD EPYC)"}, {"method": "r²SCAN+rVV10", "program": "our DFT code", "structure_from": "r²SCAN+rVV10", "calculation": "small strains", "values": {"bulk modulus": 198, "isotropic shear modulus": 30.8, "isotropic Poisson's ratio": 0.426, "elastic constant C₁₁": 286, "elastic constant C₁₂": 154, "elastic constant C₄₄": 17.5}, "minus_measured": {"bulk modulus": 39, "isotropic shear modulus": -17.1, "isotropic Poisson's ratio": 0.062, "elastic constant C₁₁": 58, "elastic constant C₁₂": 35, "elastic constant C₄₄": -25.1}, "vCPU_hours": 0.058, "longest_run": "Our DFT code, r²SCAN+rVV10 relaxation in a fixed cell for the elastic constants (1 atom, 32×32×32 k-mesh, 1 step): 8 s on 16 vCPUs (AMD EPYC)"}, {"method": "r²SCAN, Reuss's bound at 300 K", "program": "Our DFT code; the learned potential PET-OMAD; the learned potential PET-MAD; the learned potential PET-OMat", "structure_from": "r²SCAN", "calculation": "quasi-harmonic phonons", "notes": ["Learned potentials only chose its wavevectors and screened its stability."], "values": {"bulk modulus": 187}, "details": {"bulk modulus": "and 192.4 at 0 K without vibrations"}, "minus_measured": {"bulk modulus": 28}, "vCPU_hours": 0.7, "longest_run": "Our DFT code, r²SCAN single point (6 atoms, 392 k-points): 31 s on 4 vCPUs (AMD EPYC)"}], "hybrid functionals": [{"method": "HSE06+D3", "program": "our DFT code", "structure_from": "HSE06+D3", "calculation": "small strains in HSE06", "magnetic_order_of_its_ground_state": "ferromagnetic", "caution": "Some of these results are doubtful; see the notes after them.", "values": {"bulk modulus": 205, "isotropic shear modulus": 27.8, "isotropic Poisson's ratio": 0.435, "elastic constant C₁₁": 312, "elastic constant C₁₂": 152, "elastic constant C₄₄": 11.1}, "minus_measured": {"bulk modulus": 46, "isotropic shear modulus": -20.1, "isotropic Poisson's ratio": 0.071, "elastic constant C₁₁": 84, "elastic constant C₁₂": 33, "elastic constant C₄₄": -31.5}, "vCPU_hours": 12, "longest_run": "Our DFT code, HSE06+D3 single point for the elastic constants (1 atom, 18×18×18 k-mesh, spin-polarised): 14 min on 16 vCPUs (Intel Xeon)", "notes_on_the_results": {"notes": ["Our DFT code strained the relaxed crystal in HSE06+D3. Its largest moment is 0.53 μB. Its stresses are corrected for a coarse k-mesh by runs of r²SCAN+rVV10.", "r²SCAN has next to no gap there, so that correction is rough.", "With 5,832 k-points on the coarse mesh in place of 4,096, the bulk and shear moduli are 204 and 29.0 GPa, and single strains' stiffnesses move by up to 14%."]}}], "the RPA": [{"method": "RPA", "program": "VASP 6.6.1; our DFT code", "structure_from": "r²SCAN", "calculation": "the RPA on the bulk modulus", "uncertainty_of_the_calculation": {"bulk modulus": 15}, "values": {"bulk modulus": 169}, "minus_measured": {"bulk modulus": 10}}]}, "without_a_value": [{"methods": ["AFQMC on the volume, on r²SCAN in our DFT code"], "why": "Our set-up doesn't run it: As it's set up here, AFQMC walks closed shells at one k-point, so it takes only an insulator without moments, and this crystal isn't one."}, {"methods": ["small strains, on PBE+U in our DFT code"], "why": "Our set-up doesn't run it: It has no ground state to start from. PBE+U's Hubbard U and elements' energies were fitted to oxides, and don't hold in an alloy."}, {"methods": ["small strains in HSE06, on HSE06 in our DFT code"], "why": "It ran, and gave no value of this that we count. Its report says: There are no reliable elastic constants in HSE06. A strained cell lies 0.9 meV per atom higher than it would if its stress were linear in the strain, so the stresses give no reliable elastic constants. That can happen where a strain lets an open shell's orbitals or spins settle into another state, or where the crystal is near an instability."}, {"methods": ["small strains in a hybrid, on HSEsol in our DFT code"], "why": "It ran, and gave no value of this that we count. Its report says: There are no reliable elastic constants in HSEsol. A strained cell lies 1.4 meV per atom higher than it would if its stress were linear in the strain, so the stresses give no reliable elastic constants. That can happen where a strain lets an open shell's orbitals or spins settle into another state, or where the crystal is near an instability."}, {"methods": ["small strains in a hybrid, on PBE0 in our DFT code"], "why": "It ran, and gave no value of this that we count. Its report says: There are no reliable elastic constants in PBE0. A strained cell lies 0.9 meV per atom higher than it would if its stress were linear in the strain, so the stresses give no reliable elastic constants. That can happen where a strain lets an open shell's orbitals or spins settle into another state, or where the crystal is near an instability."}, {"methods": ["small strains in a hybrid, on B3LYP in our DFT code"], "why": "Our set-up doesn't run it: It has no ground state to start from. The electrons did not reach self-consistency."}, {"methods": ["small strains in a hybrid, on r²SCANh in our DFT code"], "why": "It ran, and gave no value of this that we count. Its report says: There are no reliable elastic constants in r²SCANh. A strained cell lies 1.2 meV per atom higher than it would if its stress were linear in the strain, so the stresses give no reliable elastic constants. That can happen where a strain lets an open shell's orbitals or spins settle into another state, or where the crystal is near an instability."}, {"methods": ["small strains in a hybrid, on r²SCAN0 in our DFT code"], "why": "It ran, and gave no value of this that we count. Its report says: There are no reliable elastic constants in r²SCAN0. A strained cell lies 1.8 meV per atom lower than it would if its stress were linear in the strain, so the stresses give no reliable elastic constants. That can happen where a strain lets an open shell's orbitals or spins settle into another state, or where the crystal is near an instability."}, {"methods": ["small strains, on SCAN in VASP"], "why": "It ran, and gave no value of this that we count. Its report says: Stiffness: no reliable result. A strained cell lies 1.5 meV per atom lower than it would if its stress were linear in the strain, so the stresses give no reliable elastic constants. That can happen where a strain lets an open shell's orbitals or spins settle into another state, or where the crystal is near an instability."}]}